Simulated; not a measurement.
{"formula": "Co2SiO4", "space_group": "Pnma", "property": "cell", "units": {"volume": "Å³ per atom", "a": "Å", "b": "Å", "c": "Å"}, "notes": ["The measured volume is a single paper's, mostly at room temperature, and other papers' can differ from it by 1 or 2%.", "A calculated cell leaves out zero-point and thermal expansion, unless its method names them.", "The starting structure is a measured one from the Crystallography Open Database, with 28 atoms in the primitive cell.", "The ground states with a U are in r²SCAN+U (U = 2.3 eV on Co) and PBE+U (U = 3.32 eV on Co).", "Each ground state has the lowest of a few collinear magnetic orders, which needn't be the real crystal's.", "A method without structure_from relaxed the crystal itself. Its time sums all of its runs on this crystal, with any search of magnetic orders. A method with structure_from starts from that ground state, whose runs its time leaves out, and so does one with relaxed_again_from, which then relaxes the crystal by its own method. Runs on elements and free atoms, which many crystals share, are mostly left out too. Machines differ, so like runs' times can differ severalfold. K-points are counted before symmetry."], "notes_on_several_methods": [{"methods": ["LDA", "AM05", "PBEsol", "optB86b-vdW", "rev-vdW-DF2", "vdW-DF-cx", "vdW-DF3-opt2"], "note": "The ground state's runs didn't search the filling of the open d or f shell, so a state of lower energy, perhaps with a gap, may have been missed."}], "caution": "Some of these results are doubtful; see the notes after them.", "measured": [{"quantity": "volume", "value": 10.56, "conditions": "at 300 K", "source": "Sazonov et al., Acta Crystallographica B, 2008; COD 2104226"}, {"quantity": "a", "value": 10.3, "conditions": "at 300 K", "source": "Sazonov et al., Acta Crystallographica B, 2008; COD 2104226"}, {"quantity": "b", "value": 6.003, "conditions": "at 300 K", "source": "Sazonov et al., Acta Crystallographica B, 2008; COD 2104226"}, {"quantity": "c", "value": 4.782, "conditions": "at 300 K", "source": "Sazonov et al., Acta Crystallographica B, 2008; COD 2104226"}], "calculated": {"the local density approximation": [{"method": "LDA", "program": "our DFT code", "values": {"volume": 9.55, "a": 9.788, "b": 5.709, "c": 4.785}, "minus_measured": {"volume": -1.01, "a": -0.512, "b": -0.294, "c": 0.003}, "volume_above_measured_percent": -9.6, "magnetic_order": "antiferromagnetic", "vCPU_hours": 16, "longest_run": "Our DFT code, LDA relaxation (28 atoms, 144 k-points, spin-polarised, 10 steps): 9.9 min on 16 vCPUs (Intel Xeon)"}], "GGAs": [{"method": "AM05", "program": "VASP 6.6.1", "values": {"volume": 10.01, "a": 9.96, "b": 5.815, "c": 4.841}, "minus_measured": {"volume": -0.55, "a": -0.34, "b": -0.188, "c": 0.059}, "volume_above_measured_percent": -5.2, "magnetic_order": "antiferromagnetic"}, {"method": "BLYP", "program": "our DFT code", "values": {"volume": 11.08, "a": 10.529, "b": 6.044, "c": 4.875}, "minus_measured": {"volume": 0.52, "a": 0.229, "b": 0.041, "c": 0.093}, "volume_above_measured_percent": 4.9, "magnetic_order": "antiferromagnetic", "vCPU_hours": 26, "longest_run": "Our DFT code, BLYP single point (28 atoms, 72 k-points, spin-polarised, light settings): 7.3 min on 16 vCPUs (Intel Xeon)"}, {"method": "PBE", "program": "our DFT code", "values": {"volume": 10.59, "a": 10.194, "b": 5.993, "c": 4.853}, "minus_measured": {"volume": 0.03, "a": -0.106, "b": -0.01, "c": 0.071}, "volume_above_measured_percent": 0.3, "magnetic_order": "antiferromagnetic", "vCPU_hours": 25, "longest_run": "Our DFT code, PBE relaxation (28 atoms, 72 k-points, spin-polarised, 10 steps): 15 min on 16 vCPUs (AMD EPYC)"}, {"method": "PBEsol", "program": "our DFT code", "values": {"volume": 9.98, "a": 9.942, "b": 5.821, "c": 4.828}, "minus_measured": {"volume": -0.58, "a": -0.358, "b": -0.182, "c": 0.046}, "volume_above_measured_percent": -5.5, "magnetic_order": "antiferromagnetic", "vCPU_hours": 21, "longest_run": "Our DFT code, PBEsol relaxation (28 atoms, 144 k-points, spin-polarised, 11 steps): 7.8 min on 16 vCPUs (AMD EPYC)"}, {"method": "revPBE", "program": "our DFT code", "values": {"volume": 10.98, "a": 10.484, "b": 6.028, "c": 4.865}, "minus_measured": {"volume": 0.42, "a": 0.184, "b": 0.025, "c": 0.083}, "volume_above_measured_percent": 4.0, "magnetic_order": "antiferromagnetic", "vCPU_hours": 14, "longest_run": "Our DFT code, revPBE relaxation (56 atoms, 32 k-points, spin-polarised, 8 steps): 6.7 min on 16 vCPUs (AMD EPYC)"}, {"method": "RPBE", "program": "our DFT code", "values": {"volume": 11.09, "a": 10.473, "b": 6.085, "c": 4.872}, "minus_measured": {"volume": 0.53, "a": 0.173, "b": 0.082, "c": 0.09}, "volume_above_measured_percent": 5.0, "magnetic_order": "antiferromagnetic", "vCPU_hours": 99, "longest_run": "Our DFT code, RPBE relaxation (56 atoms, 72 k-points, spin-polarised, 7 steps): 69 min on 32 vCPUs (Intel Xeon)"}], "GGAs with dispersion forces": [{"method": "BEEF-vdW", "program": "VASP 6.6.1", "values": {"volume": 10.92, "a": 10.424, "b": 6.049, "c": 4.851}, "minus_measured": {"volume": 0.36, "a": 0.124, "b": 0.046, "c": 0.069}, "volume_above_measured_percent": 3.4, "magnetic_order": "ferrimagnetic"}, {"method": "optB86b-vdW", "program": "VASP 6.6.1", "values": {"volume": 10.26, "a": 10.021, "b": 5.91, "c": 4.852}, "minus_measured": {"volume": -0.3, "a": -0.279, "b": -0.093, "c": 0.07}, "volume_above_measured_percent": -2.8, "magnetic_order": "antiferromagnetic"}, {"method": "optB88-vdW", "program": "VASP 6.6.1", "values": {"volume": 10.44, "a": 10.114, "b": 5.963, "c": 4.848}, "minus_measured": {"volume": -0.12, "a": -0.186, "b": -0.04, "c": 0.066}, "volume_above_measured_percent": -1.1, "magnetic_order": "antiferromagnetic"}, {"method": "PBE+D3", "program": "our DFT code", "caution": "Some of these results are doubtful; see the notes after them.", "values": {"volume": 10.4, "a": 10.082, "b": 5.955, "c": 4.851}, "minus_measured": {"volume": -0.16, "a": -0.218, "b": -0.048, "c": 0.069}, "volume_above_measured_percent": -1.5, "magnetic_order": "antiferromagnetic", "vCPU_hours": 16, "longest_run": "Our DFT code, PBE+D3 relaxation (28 atoms, 144 k-points, spin-polarised, 12 steps): 16 min on 16 vCPUs (Intel Xeon)"}, {"method": "rev-vdW-DF2", "program": "VASP 6.6.1", "values": {"volume": 10.28, "a": 10.037, "b": 5.913, "c": 4.851}, "minus_measured": {"volume": -0.28, "a": -0.263, "b": -0.09, "c": 0.069}, "volume_above_measured_percent": -2.6, "magnetic_order": "antiferromagnetic"}, {"method": "revPBE+D3", "program": "our DFT code", "caution": "Some of these results are doubtful; see the notes after them.", "values": {"volume": 10.47, "a": 10.192, "b": 5.965, "c": 4.822}, "minus_measured": {"volume": -0.09, "a": -0.108, "b": -0.038, "c": 0.04}, "volume_above_measured_percent": -0.9, "magnetic_order": "antiferromagnetic, undecided", "vCPU_hours": 25, "longest_run": "Our DFT code, revPBE+D3 relaxation (28 atoms, 64 k-points, spin-polarised, 11 steps): 9.2 min on 16 vCPUs (Intel Xeon)"}, {"method": "rVV10", "program": "VASP 6.6.1", "values": {"volume": 10.75, "a": 10.347, "b": 5.995, "c": 4.854}, "minus_measured": {"volume": 0.19, "a": 0.047, "b": -0.008, "c": 0.072}, "volume_above_measured_percent": 1.8, "magnetic_order": "antiferromagnetic"}, {"method": "vdW-DF-cx", "program": "VASP 6.6.1", "values": {"volume": 10.1, "a": 9.952, "b": 5.86, "c": 4.85}, "minus_measured": {"volume": -0.46, "a": -0.348, "b": -0.143, "c": 0.068}, "volume_above_measured_percent": -4.3, "magnetic_order": "antiferromagnetic"}, {"method": "vdW-DF2", "program": "VASP 6.6.1", "values": {"volume": 11.32, "a": 10.57, "b": 6.11, "c": 4.909}, "minus_measured": {"volume": 0.76, "a": 0.27, "b": 0.107, "c": 0.127}, "volume_above_measured_percent": 7.2, "magnetic_order": "antiferromagnetic"}, {"method": "vdW-DF3-opt2", "program": "VASP 6.6.1", "values": {"volume": 10.22, "a": 10.018, "b": 5.894, "c": 4.844}, "minus_measured": {"volume": -0.34, "a": -0.282, "b": -0.109, "c": 0.062}, "volume_above_measured_percent": -3.3, "magnetic_order": "antiferromagnetic"}], "meta-GGAs": [{"method": "LAK", "program": "VASP 6.6.1", "values": {"volume": 10.75, "a": 10.359, "b": 6.051, "c": 4.802}, "minus_measured": {"volume": 0.19, "a": 0.059, "b": 0.048, "c": 0.02}, "volume_above_measured_percent": 1.8, "magnetic_order": "antiferromagnetic"}, {"method": "MS2", "program": "VASP 6.6.1", "values": {"volume": 10.48, "a": 10.248, "b": 5.983, "c": 4.785}, "minus_measured": {"volume": -0.08, "a": -0.052, "b": -0.02, "c": 0.003}, "volume_above_measured_percent": -0.8, "magnetic_order": "ferrimagnetic"}, {"method": "r²SCAN", "program": "our DFT code", "values": {"volume": 10.45, "a": 10.23, "b": 5.98, "c": 4.782}, "minus_measured": {"volume": -0.11, "a": -0.07, "b": -0.023, "c": 0.0}, "volume_above_measured_percent": -1.0, "magnetic_order": "ferrimagnetic", "vCPU_hours": 57, "longest_run": "Our DFT code, r²SCAN relaxation (28 atoms, 128 k-points, spin-polarised, 7 steps): 17 min on 16 vCPUs (AMD EPYC)"}, {"method": "r²SCAN", "program": "VASP 6.6.1", "values": {"volume": 10.44, "a": 10.219, "b": 5.979, "c": 4.784}, "minus_measured": {"volume": -0.12, "a": -0.081, "b": -0.024, "c": 0.002}, "volume_above_measured_percent": -1.1, "magnetic_order": "ferrimagnetic"}, {"method": "r²SCAN+D3", "program": "our DFT code", "caution": "Some of these results are doubtful; see the notes after them.", "values": {"volume": 10.4, "a": 10.192, "b": 5.971, "c": 4.784}, "minus_measured": {"volume": -0.16, "a": -0.108, "b": -0.032, "c": 0.002}, "volume_above_measured_percent": -1.5, "magnetic_order": "ferrimagnetic, undecided", "vCPU_hours": 49, "longest_run": "Our DFT code, r²SCAN+D3 relaxation (28 atoms, 64 k-points, spin-polarised, 14 steps): 18 min on 16 vCPUs (AMD EPYC)"}, {"method": "r²SCAN+D4", "program": "our DFT code", "values": {"volume": 10.36, "a": 10.192, "b": 5.96, "c": 4.778}, "minus_measured": {"volume": -0.2, "a": -0.108, "b": -0.043, "c": -0.004}, "volume_above_measured_percent": -1.9, "magnetic_order": "ferrimagnetic", "vCPU_hours": 81, "longest_run": "Our DFT code, r²SCAN+D4 relaxation (56 atoms, 80 k-points, spin-polarised, 8 steps): 38 min on 32 vCPUs (Intel Xeon)"}, {"method": "r²SCAN+rVV10", "program": "our DFT code", "values": {"volume": 10.34, "a": 10.184, "b": 5.952, "c": 4.776}, "minus_measured": {"volume": -0.22, "a": -0.116, "b": -0.051, "c": -0.006}, "volume_above_measured_percent": -2.1, "magnetic_order": "antiferromagnetic", "vCPU_hours": 123, "longest_run": "Our DFT code, r²SCAN+rVV10 relaxation (56 atoms, 64 k-points, spin-polarised, 2 steps): 25 min on 32 vCPUs (Intel Xeon)"}], "functionals with a Hubbard U": [{"method": "PBE+U", "program": "our DFT code", "values": {"volume": 10.99, "a": 10.436, "b": 6.087, "c": 4.843}, "minus_measured": {"volume": 0.43, "a": 0.136, "b": 0.084, "c": 0.061}, "volume_above_measured_percent": 4.0, "magnetic_order": "antiferromagnetic", "vCPU_hours": 5.3, "longest_run": "Our DFT code, PBE+U search for the lowest filling of the orbitals (28 atoms, 8 k-points, spin-polarised, light settings): 7.3 min on 4 vCPUs (Intel Xeon)"}, {"method": "r²SCAN+U", "program": "our DFT code", "values": {"volume": 10.58, "a": 10.268, "b": 6.014, "c": 4.798}, "minus_measured": {"volume": 0.02, "a": -0.032, "b": 0.011, "c": 0.016}, "volume_above_measured_percent": 0.2, "magnetic_order": "antiferromagnetic", "vCPU_hours": 15, "longest_run": "Our DFT code, r²SCAN+U search for the lowest filling of the orbitals (28 atoms, 8 k-points, spin-polarised, light settings): 13 min on 4 vCPUs (Intel Xeon)"}], "hybrid functionals": [{"method": "B3LYP", "program": "our DFT code", "values": {"volume": 10.86, "a": 10.402, "b": 6.066, "c": 4.818}, "minus_measured": {"volume": 0.3, "a": 0.102, "b": 0.063, "c": 0.036}, "volume_above_measured_percent": 2.8, "magnetic_order": "ferrimagnetic", "vCPU_hours": 15, "longest_run": "Our DFT code, B3LYP single point (28 atoms, 16 k-points, spin-polarised): 7.2 min on 16 vCPUs (AMD EPYC)"}, {"method": "HSE06", "program": "our DFT code", "values": {"volume": 10.57, "a": 10.292, "b": 6.012, "c": 4.782}, "minus_measured": {"volume": 0.01, "a": -0.008, "b": 0.009, "c": 0.0}, "volume_above_measured_percent": 0.1, "magnetic_order": "ferrimagnetic", "vCPU_hours": 114, "longest_run": "Our DFT code, HSE06 relaxation (28 atoms, 16 k-points, spin-polarised, 9 steps): 81 min on 16 vCPUs (AMD EPYC)"}, {"method": "HSEsol", "program": "our DFT code", "values": {"volume": 10.23, "a": 10.164, "b": 5.939, "c": 4.745}, "minus_measured": {"volume": -0.33, "a": -0.136, "b": -0.064, "c": -0.037}, "volume_above_measured_percent": -3.1, "magnetic_order": "ferrimagnetic", "vCPU_hours": 46, "longest_run": "Our DFT code, HSEsol relaxation (28 atoms, 16 k-points, spin-polarised, 5 steps): 56 min on 16 vCPUs (Intel Xeon)"}, {"method": "PBE0", "program": "our DFT code", "values": {"volume": 10.56, "a": 10.285, "b": 6.009, "c": 4.782}, "minus_measured": {"volume": 0.0, "a": -0.015, "b": 0.006, "c": 0.0}, "volume_above_measured_percent": 0.0, "magnetic_order": "ferrimagnetic", "vCPU_hours": 17, "longest_run": "Our DFT code, PBE0 single point (28 atoms, 16 k-points, spin-polarised): 9.2 min on 16 vCPUs (AMD EPYC)"}, {"method": "r²SCAN0", "program": "our DFT code", "values": {"volume": 10.4, "a": 10.213, "b": 5.983, "c": 4.765}, "minus_measured": {"volume": -0.16, "a": -0.087, "b": -0.02, "c": -0.017}, "volume_above_measured_percent": -1.5, "magnetic_order": "ferrimagnetic", "vCPU_hours": 17, "longest_run": "Our DFT code, r²SCAN0 single point (28 atoms, 16 k-points, spin-polarised): 8.0 min on 16 vCPUs (AMD EPYC)"}, {"method": "r²SCANh", "program": "our DFT code", "values": {"volume": 10.43, "a": 10.224, "b": 5.983, "c": 4.774}, "minus_measured": {"volume": -0.13, "a": -0.076, "b": -0.02, "c": -0.008}, "volume_above_measured_percent": -1.2, "magnetic_order": "ferrimagnetic", "vCPU_hours": 17, "longest_run": "Our DFT code, r²SCANh single point (28 atoms, 16 k-points, spin-polarised): 17 min on 16 vCPUs (Intel Xeon)"}]}, "without_a_value": [{"methods": ["SCAN in VASP"], "why": "Our set-up doesn't run it."}, {"methods": ["OFR2 in VASP"], "why": "Our set-up doesn't run it."}], "notes_on_the_results": {"notes_on_several_methods": [{"methods": ["PBE+D3", "revPBE+D3", "r²SCAN+D3", "HSE06+D3"], "note": "D3's coefficients change steeply with this crystal's size, which may have given it a false cell, energy, modulus or magnetic order."}]}}